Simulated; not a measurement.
{"formula": "MgO", "space_group": "Fm-3m", "property": "cell", "units": {"volume": "Å³ per atom", "a": "Å"}, "notes": ["The measured volume is a single paper's, mostly at room temperature, and other papers' can differ from it by 1 or 2%.", "A calculated cell leaves out zero-point and thermal expansion, unless its method names them.", "The starting structure is a measured one from the Crystallography Open Database, with 2 atoms in the primitive cell.", "A method without structure_from relaxed the crystal itself. Its time sums all of its runs on this crystal, with any search of magnetic orders. A method with structure_from starts from that ground state, whose runs its time leaves out, and so does one with relaxed_again_from, which then relaxes the crystal by its own method. Runs on elements and free atoms, which many crystals share, are mostly left out too. Machines differ, so like runs' times can differ severalfold. K-points are counted before symmetry."], "measured": [{"quantity": "volume", "value": 9.34, "conditions": "at 298 K", "source": "Fiquet et al., Physics and Chemistry of Minerals, 1999; COD 9006768"}, {"quantity": "a", "value": 4.212, "conditions": "at 298 K", "source": "Fiquet et al., Physics and Chemistry of Minerals, 1999; COD 9006768"}], "calculated": {"learned potentials": [{"method": "MACE-MPA-0 (a learned potential that was trained on PBE), at its own relaxed structure and not DFT's", "program": "UPET 0.3.1; MACE 0.3.16; ASE 3.30", "calculation": "a look by learned potentials", "values": {"volume": 9.64}, "minus_measured": {"volume": 0.3}, "vCPU_hours": 0.22, "longest_run": "The learned potentials MACE-MPA-0, PET-MAD, PET-OMat and PET-OMATPES, relaxation in each (8 atoms): 48 s on 4 vCPUs (AMD EPYC)", "time_is_shared_with": ["PET-MAD", "PET-OMATPES", "PET-OMat"]}, {"method": "PET-MAD (a learned potential that was trained on r²SCAN), at its own relaxed structure and not DFT's", "program": "UPET 0.3.1; MACE 0.3.16; ASE 3.30", "calculation": "a look by learned potentials", "values": {"volume": 9.28}, "minus_measured": {"volume": -0.06}, "vCPU_hours": 0.22, "longest_run": "The learned potentials MACE-MPA-0, PET-MAD, PET-OMat and PET-OMATPES, relaxation in each (8 atoms): 48 s on 4 vCPUs (AMD EPYC)", "time_is_shared_with": ["PET-OMATPES", "PET-OMat", "MACE-MPA-0"]}, {"method": "PET-OMat (a learned potential that was trained on PBE), at its own relaxed structure and not DFT's", "program": "UPET 0.3.1; MACE 0.3.16; ASE 3.30", "calculation": "a look by learned potentials", "values": {"volume": 9.64}, "minus_measured": {"volume": 0.3}, "vCPU_hours": 0.22, "longest_run": "The learned potentials MACE-MPA-0, PET-MAD, PET-OMat and PET-OMATPES, relaxation in each (8 atoms): 48 s on 4 vCPUs (AMD EPYC)", "time_is_shared_with": ["PET-MAD", "PET-OMATPES", "MACE-MPA-0"]}, {"method": "PET-OMATPES (a learned potential that was trained on r²SCAN), at its own relaxed structure and not DFT's", "program": "UPET 0.3.1; MACE 0.3.16; ASE 3.30", "calculation": "a look by learned potentials", "values": {"volume": 9.27}, "minus_measured": {"volume": -0.07}, "vCPU_hours": 0.22, "longest_run": "The learned potentials MACE-MPA-0, PET-MAD, PET-OMat and PET-OMATPES, relaxation in each (8 atoms): 48 s on 4 vCPUs (AMD EPYC)", "time_is_shared_with": ["PET-MAD", "PET-OMat", "MACE-MPA-0"]}], "the local density approximation": [{"method": "LDA", "program": "our DFT code", "values": {"volume": 9.0, "a": 4.16}, "minus_measured": {"volume": -0.34, "a": -0.052}, "volume_above_measured_percent": -3.7, "vCPU_hours": 0.0089, "longest_run": "Our DFT code, LDA relaxation (2 atoms, 8×8×8 k-mesh, 6 steps): 2 s on 4 vCPUs (Intel Xeon)"}], "GGAs": [{"method": "AM05", "program": "VASP 6.6.1", "values": {"volume": 9.41, "a": 4.223}, "minus_measured": {"volume": 0.07, "a": 0.011}, "volume_above_measured_percent": 0.8}, {"method": "BLYP", "program": "our DFT code", "values": {"volume": 9.76, "a": 4.274}, "minus_measured": {"volume": 0.42, "a": 0.062}, "volume_above_measured_percent": 4.4, "vCPU_hours": 0.017, "longest_run": "Our DFT code, BLYP relaxation (2 atoms, 8×8×8 k-mesh, 5 steps): 6 s on 4 vCPUs (Intel Xeon)"}, {"method": "PBE", "program": "VASP 6.6.1", "values": {"volume": 9.62, "a": 4.254}, "minus_measured": {"volume": 0.28, "a": 0.042}, "volume_above_measured_percent": 3.0}, {"method": "PBE", "program": "our DFT code", "values": {"volume": 9.62, "a": 4.254}, "minus_measured": {"volume": 0.28, "a": 0.042}, "volume_above_measured_percent": 3.0, "vCPU_hours": 0.017, "longest_run": "Our DFT code, PBE single point (2 atoms, 8×8×8 k-mesh, spin-polarised): 5 s on 4 vCPUs (Intel Xeon)"}, {"method": "PBEsol", "program": "our DFT code", "values": {"volume": 9.36, "a": 4.214}, "minus_measured": {"volume": 0.02, "a": 0.002}, "volume_above_measured_percent": 0.2, "vCPU_hours": 0.0078, "longest_run": "Our DFT code, PBEsol single point with band energies (2 atoms, 8×8×8 k-mesh, bands at 2 k-points): 3 s on 4 vCPUs (Intel Xeon)"}, {"method": "PBEsol", "program": "VASP 6.6.1", "values": {"volume": 9.37, "a": 4.217}, "minus_measured": {"volume": 0.03, "a": 0.005}, "volume_above_measured_percent": 0.3}, {"method": "revPBE", "program": "our DFT code", "values": {"volume": 9.86, "a": 4.289}, "minus_measured": {"volume": 0.52, "a": 0.077}, "volume_above_measured_percent": 5.6, "vCPU_hours": 0.013, "longest_run": "Our DFT code, revPBE relaxation (2 atoms, 8×8×8 k-mesh, 5 steps): 6 s on 4 vCPUs (Intel Xeon)"}, {"method": "RPBE", "program": "our DFT code", "values": {"volume": 9.93, "a": 4.299}, "minus_measured": {"volume": 0.59, "a": 0.087}, "volume_above_measured_percent": 6.3, "vCPU_hours": 0.016, "longest_run": "Our DFT code, RPBE relaxation (2 atoms, 8×8×8 k-mesh, 7 steps): 7 s on 4 vCPUs (Intel Xeon)"}, {"method": "PBEsol, at 300 K with vibrations, on the crystal relaxed again in that", "program": "Our DFT code; the learned potential PET-OMAD; the learned potential PET-MAD; the learned potential PET-OMat", "relaxed_again_from": "r²SCAN", "calculation": "quasi-harmonic phonons", "notes": ["Learned potentials only chose its wavevectors and screened its stability."], "values": {"volume": 9.52}, "details": {"volume": "and 9.36 without them"}, "minus_measured": {"volume": 0.18}, "vCPU_hours": 0.15, "longest_run": "Our DFT code, PBEsol single point (8 atoms, 128 k-points): 8 s on 4 vCPUs (Intel Xeon)"}], "GGAs with dispersion forces": [{"method": "BEEF-vdW", "program": "VASP 6.6.1", "values": {"volume": 9.76, "a": 4.275}, "minus_measured": {"volume": 0.42, "a": 0.063}, "volume_above_measured_percent": 4.5}, {"method": "optB86b-vdW", "program": "VASP 6.6.1", "values": {"volume": 9.45, "a": 4.228}, "minus_measured": {"volume": 0.11, "a": 0.016}, "volume_above_measured_percent": 1.2}, {"method": "optB88-vdW", "program": "VASP 6.6.1", "values": {"volume": 9.46, "a": 4.23}, "minus_measured": {"volume": 0.12, "a": 0.018}, "volume_above_measured_percent": 1.3}, {"method": "PBE+D3", "program": "our DFT code", "values": {"volume": 9.31, "a": 4.208}, "minus_measured": {"volume": -0.03, "a": -0.004}, "volume_above_measured_percent": -0.3, "vCPU_hours": 0.017, "longest_run": "Our DFT code, PBE+D3 single point (2 atoms, 8×8×8 k-mesh, spin-polarised): 6 s on 4 vCPUs (Intel Xeon)"}, {"method": "rev-vdW-DF2", "program": "VASP 6.6.1", "values": {"volume": 9.47, "a": 4.231}, "minus_measured": {"volume": 0.13, "a": 0.019}, "volume_above_measured_percent": 1.3}, {"method": "revPBE+D3", "program": "our DFT code", "values": {"volume": 9.24, "a": 4.197}, "minus_measured": {"volume": -0.1, "a": -0.015}, "volume_above_measured_percent": -1.1, "vCPU_hours": 0.01, "longest_run": "Our DFT code, revPBE+D3 relaxation (2 atoms, 8×8×8 k-mesh, 4 steps): 4 s on 4 vCPUs (Intel Xeon)"}, {"method": "rVV10", "program": "VASP 6.6.1", "values": {"volume": 9.62, "a": 4.254}, "minus_measured": {"volume": 0.28, "a": 0.042}, "volume_above_measured_percent": 3.0}, {"method": "vdW-DF-cx", "program": "VASP 6.6.1", "values": {"volume": 9.46, "a": 4.23}, "minus_measured": {"volume": 0.12, "a": 0.018}, "volume_above_measured_percent": 1.3}, {"method": "vdW-DF2", "program": "VASP 6.6.1", "values": {"volume": 9.83, "a": 4.285}, "minus_measured": {"volume": 0.49, "a": 0.073}, "volume_above_measured_percent": 5.3}, {"method": "vdW-DF3-opt2", "program": "VASP 6.6.1", "values": {"volume": 9.41, "a": 4.222}, "minus_measured": {"volume": 0.07, "a": 0.01}, "volume_above_measured_percent": 0.7}], "meta-GGAs": [{"method": "LAK", "program": "VASP 6.6.1", "values": {"volume": 9.27, "a": 4.202}, "minus_measured": {"volume": -0.07, "a": -0.01}, "volume_above_measured_percent": -0.7}, {"method": "MS2", "program": "VASP 6.6.1", "values": {"volume": 9.24, "a": 4.196}, "minus_measured": {"volume": -0.1, "a": -0.016}, "volume_above_measured_percent": -1.1}, {"method": "revTPSS", "program": "VASP 6.6.1", "values": {"volume": 9.43, "a": 4.226}, "minus_measured": {"volume": 0.09, "a": 0.014}, "volume_above_measured_percent": 1.0}, {"method": "r²SCAN", "program": "our DFT code", "values": {"volume": 9.29, "a": 4.204}, "minus_measured": {"volume": -0.05, "a": -0.008}, "volume_above_measured_percent": -0.5, "vCPU_hours": 0.0067, "longest_run": "Our DFT code, r²SCAN relaxation (2 atoms, 8×8×8 k-mesh, 4 steps): 2 s on 4 vCPUs (Intel Xeon)"}, {"method": "r²SCAN", "program": "VASP 6.6.1", "values": {"volume": 9.23, "a": 4.195}, "minus_measured": {"volume": -0.11, "a": -0.017}, "volume_above_measured_percent": -1.2}, {"method": "r²SCAN", "program": "ABINIT 10.8.3", "values": {"volume": 9.35, "a": 4.213}, "minus_measured": {"volume": 0.01, "a": 0.001}, "volume_above_measured_percent": 0.1}, {"method": "r²SCAN+D3", "program": "our DFT code", "values": {"volume": 9.15, "a": 4.184}, "minus_measured": {"volume": -0.19, "a": -0.028}, "volume_above_measured_percent": -2.0, "vCPU_hours": 0.02, "longest_run": "Our DFT code, r²SCAN+D3 relaxation (2 atoms, 8×8×8 k-mesh, 6 steps): 9 s on 4 vCPUs (Intel Xeon)"}, {"method": "r²SCAN+D4", "program": "our DFT code", "values": {"volume": 9.22, "a": 4.194}, "minus_measured": {"volume": -0.12, "a": -0.018}, "volume_above_measured_percent": -1.3, "vCPU_hours": 0.02, "longest_run": "Our DFT code, r²SCAN+D4 relaxation (2 atoms, 8×8×8 k-mesh, 4 steps): 7 s on 4 vCPUs (Intel Xeon)"}, {"method": "r²SCAN+rVV10", "program": "our DFT code", "values": {"volume": 9.23, "a": 4.195}, "minus_measured": {"volume": -0.11, "a": -0.017}, "volume_above_measured_percent": -1.2, "vCPU_hours": 0.026, "longest_run": "Our DFT code, r²SCAN+rVV10 relaxation (2 atoms, 8×8×8 k-mesh, 4 steps): 8 s on 4 vCPUs (Intel Xeon)"}, {"method": "SCAN", "program": "VASP 6.6.1", "values": {"volume": 9.16, "a": 4.185}, "minus_measured": {"volume": -0.18, "a": -0.027}, "volume_above_measured_percent": -1.9}, {"method": "r²SCAN, at 300 K with vibrations", "program": "Our DFT code; the learned potential PET-OMAD; the learned potential PET-MAD; the learned potential PET-OMat", "structure_from": "r²SCAN", "calculation": "quasi-harmonic phonons", "notes": ["Learned potentials only chose its wavevectors and screened its stability."], "values": {"volume": 9.44}, "details": {"volume": "and 9.29 without them"}, "minus_measured": {"volume": 0.1}, "vCPU_hours": 0.26, "longest_run": "Our DFT code, r²SCAN single point (8 atoms, 128 k-points): 31 s on 4 vCPUs (Intel Xeon)"}], "hybrid functionals": [{"method": "B3LYP", "program": "our DFT code", "values": {"volume": 9.42, "a": 4.223}, "minus_measured": {"volume": 0.08, "a": 0.011}, "volume_above_measured_percent": 0.8, "vCPU_hours": 0.061, "longest_run": "Our DFT code, B3LYP relaxation (2 atoms, 6×6×6 k-mesh, 4 steps): 10 s on 16 vCPUs (Intel Xeon)"}, {"method": "HSE06", "program": "our DFT code", "values": {"volume": 9.27, "a": 4.202}, "minus_measured": {"volume": -0.07, "a": -0.01}, "volume_above_measured_percent": -0.7, "vCPU_hours": 0.098, "longest_run": "Our DFT code, HSE06 relaxation (2 atoms, 6×6×6 k-mesh, 4 steps): 18 s on 16 vCPUs (Intel Xeon)"}, {"method": "HSE06", "program": "VASP 6.6.1", "values": {"volume": 9.28, "a": 4.203}, "minus_measured": {"volume": -0.06, "a": -0.009}, "volume_above_measured_percent": -0.6}, {"method": "HSE06+D3", "program": "our DFT code", "values": {"volume": 8.94, "a": 4.151}, "minus_measured": {"volume": -0.4, "a": -0.061}, "volume_above_measured_percent": -4.3, "vCPU_hours": 0.073, "longest_run": "Our DFT code, HSE06+D3 relaxation (2 atoms, 6×6×6 k-mesh, 5 steps): 9 s on 16 vCPUs (Intel Xeon)"}, {"method": "HSEsol", "program": "our DFT code", "values": {"volume": 9.09, "a": 4.174}, "minus_measured": {"volume": -0.25, "a": -0.038}, "volume_above_measured_percent": -2.7, "vCPU_hours": 0.037, "longest_run": "Our DFT code, HSEsol relaxation (2 atoms, 6×6×6 k-mesh, 4 steps): 4 s on 16 vCPUs (Intel Xeon)"}, {"method": "PBE0", "program": "our DFT code", "values": {"volume": 9.28, "a": 4.202}, "minus_measured": {"volume": -0.06, "a": -0.01}, "volume_above_measured_percent": -0.7, "vCPU_hours": 0.033, "longest_run": "Our DFT code, PBE0 relaxation (2 atoms, 6×6×6 k-mesh, 4 steps): 4 s on 16 vCPUs (Intel Xeon)"}, {"method": "r²SCAN0", "program": "our DFT code", "values": {"volume": 9.09, "a": 4.175}, "minus_measured": {"volume": -0.25, "a": -0.037}, "volume_above_measured_percent": -2.6, "vCPU_hours": 0.056, "longest_run": "Our DFT code, r²SCAN0 relaxation (2 atoms, 6×6×6 k-mesh, 4 steps): 6 s on 16 vCPUs (Intel Xeon)"}, {"method": "r²SCANh", "program": "our DFT code", "values": {"volume": 9.21, "a": 4.192}, "minus_measured": {"volume": -0.13, "a": -0.02}, "volume_above_measured_percent": -1.4, "vCPU_hours": 0.048, "longest_run": "Our DFT code, r²SCANh relaxation (2 atoms, 6×6×6 k-mesh, 4 steps): 6 s on 16 vCPUs (Intel Xeon)"}], "quantum Monte Carlo and coupled clusters": [{"method": "AFQMC", "program": "Our DFT code; VASP 6.6.1", "structure_from": "r²SCAN", "calculation": "AFQMC on the volume", "qualified_as": {"volume": "in a supercell of 8 atoms, carried to the infinite crystal by the RPA"}, "uncertainty_of_the_calculation": {"volume": 0.1}, "notes": ["Our DFT code calculated the energy by auxiliary-field quantum Monte Carlo (AFQMC) at 8.41, 9.29 and 10.27 Å³ per atom, in a supercell of 8 atoms at one k-point, with a basis made from PBEsol's orbitals. VASP carried it to the infinite crystal by the random-phase approximation (RPA) on Hartree–Fock orbitals."], "values": {"volume": 9.32}, "minus_measured": {"volume": -0.02}}]}, "without_a_value": [{"methods": ["r²SCAN-L in VASP"], "why": "Our set-up doesn't run it."}, {"methods": ["OFR2 in VASP"], "why": "Our set-up doesn't run it."}]}